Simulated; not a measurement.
{"formula": "MgF2", "space_group": "P4_2/mnm", "property": "cell", "units": {"volume": "Å³ per atom", "a": "Å", "c": "Å"}, "notes": ["The measured volume is a single paper's, mostly at room temperature, and other papers' can differ from it by 1 or 2%.", "A calculated cell leaves out zero-point and thermal expansion, unless its method names them.", "The starting structure is a measured one from the Crystallography Open Database, with 6 atoms in the primitive cell.", "A method without structure_from relaxed the crystal itself. Its time sums all of its runs on this crystal, with any search of magnetic orders. A method with structure_from starts from that ground state, whose runs its time leaves out, and so does one with relaxed_again_from, which then relaxes the crystal by its own method. Runs on elements and free atoms, which many crystals share, are mostly left out too. Machines differ, so like runs' times can differ severalfold. K-points are counted before symmetry."], "measured": [{"quantity": "volume", "value": 10.88, "conditions": "at an unlisted temperature", "source": "Baur, Acta Crystallographica, 1956; COD 9007434"}, {"quantity": "a", "value": 4.625, "conditions": "at an unlisted temperature", "source": "Baur, Acta Crystallographica, 1956; COD 9007434"}, {"quantity": "c", "value": 3.052, "conditions": "at an unlisted temperature", "source": "Baur, Acta Crystallographica, 1956; COD 9007434"}], "calculated": {"learned potentials": [{"method": "MACE-MPA-0 (a learned potential that was trained on PBE), at its own relaxed structure and not DFT's", "program": "UPET 0.3.1; MACE 0.3.16; ASE 3.30", "calculation": "a look by learned potentials", "values": {"volume": 11.42}, "minus_measured": {"volume": 0.54}, "vCPU_hours": 0.21, "longest_run": "The learned potentials MACE-MPA-0, PET-MAD, PET-OMat and PET-OMATPES, relaxation in each (12 atoms): 33 s on 4 vCPUs (AMD EPYC)", "time_is_shared_with": ["PET-MAD", "PET-OMATPES", "PET-OMat"]}, {"method": "PET-MAD (a learned potential that was trained on r²SCAN), at its own relaxed structure and not DFT's", "program": "UPET 0.3.1; MACE 0.3.16; ASE 3.30", "calculation": "a look by learned potentials", "values": {"volume": 10.8}, "minus_measured": {"volume": -0.08}, "vCPU_hours": 0.21, "longest_run": "The learned potentials MACE-MPA-0, PET-MAD, PET-OMat and PET-OMATPES, relaxation in each (12 atoms): 33 s on 4 vCPUs (AMD EPYC)", "time_is_shared_with": ["PET-OMATPES", "PET-OMat", "MACE-MPA-0"]}, {"method": "PET-OMat (a learned potential that was trained on PBE), at its own relaxed structure and not DFT's", "program": "UPET 0.3.1; MACE 0.3.16; ASE 3.30", "calculation": "a look by learned potentials", "values": {"volume": 11.36}, "minus_measured": {"volume": 0.48}, "vCPU_hours": 0.21, "longest_run": "The learned potentials MACE-MPA-0, PET-MAD, PET-OMat and PET-OMATPES, relaxation in each (12 atoms): 33 s on 4 vCPUs (AMD EPYC)", "time_is_shared_with": ["PET-MAD", "PET-OMATPES", "MACE-MPA-0"]}, {"method": "PET-OMATPES (a learned potential that was trained on r²SCAN), at its own relaxed structure and not DFT's", "program": "UPET 0.3.1; MACE 0.3.16; ASE 3.30", "calculation": "a look by learned potentials", "values": {"volume": 10.81}, "minus_measured": {"volume": -0.07}, "vCPU_hours": 0.21, "longest_run": "The learned potentials MACE-MPA-0, PET-MAD, PET-OMat and PET-OMATPES, relaxation in each (12 atoms): 33 s on 4 vCPUs (AMD EPYC)", "time_is_shared_with": ["PET-MAD", "PET-OMat", "MACE-MPA-0"]}], "the local density approximation": [{"method": "LDA", "program": "our DFT code", "values": {"volume": 10.42, "a": 4.555, "c": 3.012}, "minus_measured": {"volume": -0.46, "a": -0.07, "c": -0.04}, "volume_above_measured_percent": -4.3, "vCPU_hours": 0.01, "longest_run": "Our DFT code, LDA relaxation (6 atoms, 144 k-points, 4 steps): 3 s on 4 vCPUs (Intel Xeon)"}], "GGAs": [{"method": "AM05", "program": "VASP 6.6.1", "values": {"volume": 11.15, "a": 4.664, "c": 3.074}, "minus_measured": {"volume": 0.27, "a": 0.039, "c": 0.022}, "volume_above_measured_percent": 2.4}, {"method": "BLYP", "program": "our DFT code", "values": {"volume": 11.5, "a": 4.719, "c": 3.1}, "minus_measured": {"volume": 0.62, "a": 0.094, "c": 0.048}, "volume_above_measured_percent": 5.7, "vCPU_hours": 0.013, "longest_run": "Our DFT code, BLYP relaxation (6 atoms, 128 k-points, 6 steps): 5 s on 4 vCPUs (Intel Xeon)"}, {"method": "PBE", "program": "VASP 6.6.1", "values": {"volume": 11.4, "a": 4.701, "c": 3.095}, "minus_measured": {"volume": 0.52, "a": 0.076, "c": 0.043}, "volume_above_measured_percent": 4.8}, {"method": "PBE", "program": "our DFT code", "values": {"volume": 11.38, "a": 4.699, "c": 3.093}, "minus_measured": {"volume": 0.5, "a": 0.074, "c": 0.041}, "volume_above_measured_percent": 4.6, "vCPU_hours": 0.036, "longest_run": "Our DFT code, PBE relaxation (6 atoms, 128 k-points, 7 steps): 12 s on 4 vCPUs (Intel Xeon)"}, {"method": "PBEsol", "program": "our DFT code", "values": {"volume": 10.98, "a": 4.639, "c": 3.063}, "minus_measured": {"volume": 0.1, "a": 0.014, "c": 0.011}, "volume_above_measured_percent": 0.9, "vCPU_hours": 0.012, "longest_run": "Our DFT code, PBEsol single point (6 atoms, 128 k-points, spin-polarised): 3 s on 4 vCPUs (Intel Xeon)"}, {"method": "PBEsol", "program": "VASP 6.6.1", "values": {"volume": 11.0, "a": 4.641, "c": 3.063}, "minus_measured": {"volume": 0.12, "a": 0.016, "c": 0.011}, "volume_above_measured_percent": 1.1}, {"method": "revPBE", "program": "our DFT code", "values": {"volume": 11.82, "a": 4.763, "c": 3.126}, "minus_measured": {"volume": 0.94, "a": 0.138, "c": 0.074}, "volume_above_measured_percent": 8.6, "vCPU_hours": 0.014, "longest_run": "Our DFT code, revPBE relaxation (6 atoms, 128 k-points, 8 steps): 5 s on 4 vCPUs (Intel Xeon)"}, {"method": "RPBE", "program": "our DFT code", "values": {"volume": 11.93, "a": 4.779, "c": 3.134}, "minus_measured": {"volume": 1.05, "a": 0.154, "c": 0.082}, "volume_above_measured_percent": 9.7, "vCPU_hours": 0.018, "longest_run": "Our DFT code, RPBE relaxation (6 atoms, 128 k-points, 7 steps): 7 s on 4 vCPUs (Intel Xeon)"}, {"method": "PBEsol, at 300 K with vibrations, on the crystal relaxed again in that", "program": "Our DFT code; the learned potential PET-OMAD; the learned potential PET-MAD; the learned potential PET-OMat", "relaxed_again_from": "r²SCAN", "calculation": "quasi-harmonic phonons", "notes": ["Learned potentials only chose its wavevectors and screened its stability."], "caution": "Some of these results are doubtful; see the notes after them.", "values": {"volume": 11.16}, "details": {"volume": "and 10.98 without them"}, "minus_measured": {"volume": 0.28}, "vCPU_hours": 0.76, "longest_run": "Our DFT code, PBEsol single point (24 atoms, 36 k-points, 528 eV cutoff): 19 s on 4 vCPUs (Intel Xeon)", "notes_on_the_results": {"notes": ["In DFT the crystal is stable at the wavevectors that were calculated, near the volume that zero-point motion gives it. It is stable throughout the zone in the learned potentials PET-MAD and PET-OMat, on structures that the potentials relaxed and DFT didn't. But in the learned potential PET-OMAD, which relaxes the structure in place of DFT, the crystal has an imaginary mode of 36i cm⁻¹ at rest or under a slight strain."]}}], "GGAs with dispersion forces": [{"method": "BEEF-vdW", "program": "VASP 6.6.1", "values": {"volume": 11.64, "a": 4.736, "c": 3.114}, "minus_measured": {"volume": 0.76, "a": 0.111, "c": 0.062}, "volume_above_measured_percent": 7.0}, {"method": "optB86b-vdW", "program": "VASP 6.6.1", "values": {"volume": 11.11, "a": 4.657, "c": 3.074}, "minus_measured": {"volume": 0.23, "a": 0.032, "c": 0.022}, "volume_above_measured_percent": 2.1}, {"method": "optB88-vdW", "program": "VASP 6.6.1", "values": {"volume": 11.1, "a": 4.655, "c": 3.073}, "minus_measured": {"volume": 0.22, "a": 0.03, "c": 0.021}, "volume_above_measured_percent": 2.0}, {"method": "PBE+D3", "program": "our DFT code", "values": {"volume": 11.13, "a": 4.658, "c": 3.076}, "minus_measured": {"volume": 0.25, "a": 0.033, "c": 0.024}, "volume_above_measured_percent": 2.3, "vCPU_hours": 0.022, "longest_run": "Our DFT code, PBE+D3 single point (6 atoms, 128 k-points, spin-polarised): 5 s on 4 vCPUs (Intel Xeon)"}, {"method": "rev-vdW-DF2", "program": "VASP 6.6.1", "values": {"volume": 11.14, "a": 4.662, "c": 3.076}, "minus_measured": {"volume": 0.26, "a": 0.037, "c": 0.024}, "volume_above_measured_percent": 2.4}, {"method": "revPBE+D3", "program": "our DFT code", "values": {"volume": 11.28, "a": 4.677, "c": 3.094}, "minus_measured": {"volume": 0.4, "a": 0.052, "c": 0.042}, "volume_above_measured_percent": 3.7, "vCPU_hours": 0.016, "longest_run": "Our DFT code, revPBE+D3 relaxation (6 atoms, 128 k-points, 5 steps): 4 s on 4 vCPUs (Intel Xeon)"}, {"method": "rVV10", "program": "VASP 6.6.1", "values": {"volume": 11.19, "a": 4.666, "c": 3.083}, "minus_measured": {"volume": 0.31, "a": 0.041, "c": 0.031}, "volume_above_measured_percent": 2.8}, {"method": "vdW-DF-cx", "program": "VASP 6.6.1", "values": {"volume": 11.17, "a": 4.666, "c": 3.08}, "minus_measured": {"volume": 0.29, "a": 0.041, "c": 0.028}, "volume_above_measured_percent": 2.7}, {"method": "vdW-DF2", "program": "VASP 6.6.1", "values": {"volume": 11.46, "a": 4.709, "c": 3.102}, "minus_measured": {"volume": 0.58, "a": 0.084, "c": 0.05}, "volume_above_measured_percent": 5.3}, {"method": "vdW-DF3-opt2", "program": "VASP 6.6.1", "values": {"volume": 11.05, "a": 4.649, "c": 3.069}, "minus_measured": {"volume": 0.17, "a": 0.024, "c": 0.017}, "volume_above_measured_percent": 1.6}], "meta-GGAs": [{"method": "LAK", "program": "VASP 6.6.1", "values": {"volume": 10.75, "a": 4.607, "c": 3.04}, "minus_measured": {"volume": -0.13, "a": -0.018, "c": -0.012}, "volume_above_measured_percent": -1.2}, {"method": "MS2", "program": "VASP 6.6.1", "values": {"volume": 10.83, "a": 4.619, "c": 3.045}, "minus_measured": {"volume": -0.05, "a": -0.006, "c": -0.007}, "volume_above_measured_percent": -0.5}, {"method": "OFR2", "program": "VASP 6.6.1", "values": {"volume": 10.75, "a": 4.606, "c": 3.039}, "minus_measured": {"volume": -0.13, "a": -0.019, "c": -0.013}, "volume_above_measured_percent": -1.2}, {"method": "revTPSS", "program": "VASP 6.6.1", "values": {"volume": 11.07, "a": 4.655, "c": 3.067}, "minus_measured": {"volume": 0.19, "a": 0.03, "c": 0.015}, "volume_above_measured_percent": 1.8}, {"method": "r²SCAN", "program": "our DFT code", "values": {"volume": 10.85, "a": 4.622, "c": 3.047}, "minus_measured": {"volume": -0.03, "a": -0.003, "c": -0.005}, "volume_above_measured_percent": -0.3, "vCPU_hours": 0.02, "longest_run": "Our DFT code, r²SCAN relaxation (6 atoms, 128 k-points, 4 steps): 6 s on 4 vCPUs (Intel Xeon)"}, {"method": "r²SCAN", "program": "VASP 6.6.1", "values": {"volume": 10.76, "a": 4.61, "c": 3.036}, "minus_measured": {"volume": -0.12, "a": -0.015, "c": -0.016}, "volume_above_measured_percent": -1.1}, {"method": "r²SCAN", "program": "ABINIT 10.8.3", "values": {"volume": 10.9, "a": 4.629, "c": 3.053}, "minus_measured": {"volume": 0.02, "a": 0.004, "c": 0.001}, "volume_above_measured_percent": 0.2}, {"method": "r²SCAN+D3", "program": "our DFT code", "values": {"volume": 10.74, "a": 4.606, "c": 3.038}, "minus_measured": {"volume": -0.14, "a": -0.019, "c": -0.014}, "volume_above_measured_percent": -1.3, "vCPU_hours": 0.018, "longest_run": "Our DFT code, r²SCAN+D3 relaxation (6 atoms, 128 k-points, 4 steps): 4 s on 4 vCPUs (Intel Xeon)"}, {"method": "r²SCAN+D4", "program": "our DFT code", "values": {"volume": 10.78, "a": 4.611, "c": 3.041}, "minus_measured": {"volume": -0.1, "a": -0.014, "c": -0.011}, "volume_above_measured_percent": -1.0, "vCPU_hours": 0.021, "longest_run": "Our DFT code, r²SCAN+D4 relaxation (6 atoms, 128 k-points, 4 steps): 7 s on 4 vCPUs (Intel Xeon)"}, {"method": "r²SCAN+rVV10", "program": "our DFT code", "values": {"volume": 10.74, "a": 4.605, "c": 3.039}, "minus_measured": {"volume": -0.14, "a": -0.02, "c": -0.013}, "volume_above_measured_percent": -1.3, "vCPU_hours": 0.022, "longest_run": "Our DFT code, r²SCAN+rVV10 single point (6 atoms, 128 k-points, spin-polarised): 6 s on 4 vCPUs (Intel Xeon)"}, {"method": "r²SCAN-L", "program": "VASP 6.6.1", "values": {"volume": 10.81, "a": 4.617, "c": 3.042}, "minus_measured": {"volume": -0.07, "a": -0.008, "c": -0.01}, "volume_above_measured_percent": -0.7}, {"method": "SCAN", "program": "VASP 6.6.1", "values": {"volume": 10.66, "a": 4.597, "c": 3.026}, "minus_measured": {"volume": -0.22, "a": -0.028, "c": -0.026}, "volume_above_measured_percent": -2.0}, {"method": "r²SCAN, at 300 K with vibrations", "program": "Our DFT code; the learned potential PET-OMAD; the learned potential PET-MAD; the learned potential PET-OMat", "structure_from": "r²SCAN", "calculation": "quasi-harmonic phonons", "notes": ["Learned potentials only chose its wavevectors and screened its stability."], "caution": "Some of these results are doubtful; see the notes after them.", "values": {"volume": 11.01}, "details": {"volume": "and 10.85 without them"}, "minus_measured": {"volume": 0.13}, "vCPU_hours": 1.1, "longest_run": "Our DFT code, r²SCAN single point (24 atoms, 36 k-points, 532 eV cutoff): 36 s on 4 vCPUs (Intel Xeon)", "notes_on_the_results": {"notes": ["In DFT the crystal is stable at the wavevectors that were calculated, near the volume that zero-point motion gives it. It is stable throughout the zone in the learned potentials PET-MAD and PET-OMat, on structures that the potentials relaxed and DFT didn't. But in the learned potential PET-OMAD, which relaxes the structure in place of DFT, the crystal has an imaginary mode of 36i cm⁻¹ at rest or under a slight strain."]}}], "hybrid functionals": [{"method": "B3LYP", "program": "our DFT code", "values": {"volume": 11.08, "a": 4.659, "c": 3.063}, "minus_measured": {"volume": 0.2, "a": 0.034, "c": 0.011}, "volume_above_measured_percent": 1.8, "vCPU_hours": 0.26, "longest_run": "Our DFT code, B3LYP relaxation (6 atoms, 54 k-points, 4 steps): 43 s on 16 vCPUs (Intel Xeon)"}, {"method": "HSE06", "program": "our DFT code", "values": {"volume": 10.96, "a": 4.64, "c": 3.055}, "minus_measured": {"volume": 0.08, "a": 0.015, "c": 0.003}, "volume_above_measured_percent": 0.8, "vCPU_hours": 0.43, "longest_run": "Our DFT code, HSE06 single point with band energies (6 atoms, 108 k-points, bands at 2 k-points): 49 s on 16 vCPUs (Intel Xeon)"}, {"method": "HSE06", "program": "VASP 6.6.1", "values": {"volume": 10.97, "a": 4.644, "c": 3.052}, "minus_measured": {"volume": 0.09, "a": 0.019, "c": 0.0}, "volume_above_measured_percent": 0.8}, {"method": "HSE06+D3", "program": "our DFT code", "values": {"volume": 10.71, "a": 4.601, "c": 3.035}, "minus_measured": {"volume": -0.17, "a": -0.024, "c": -0.017}, "volume_above_measured_percent": -1.6, "vCPU_hours": 0.15, "longest_run": "Our DFT code, HSE06+D3 relaxation (6 atoms, 54 k-points, 4 steps): 21 s on 16 vCPUs (Intel Xeon)"}, {"method": "HSEsol", "program": "our DFT code", "values": {"volume": 10.68, "a": 4.595, "c": 3.034}, "minus_measured": {"volume": -0.2, "a": -0.03, "c": -0.018}, "volume_above_measured_percent": -1.9, "vCPU_hours": 0.23, "longest_run": "Our DFT code, HSEsol relaxation (6 atoms, 54 k-points, 4 steps): 25 s on 16 vCPUs (Intel Xeon)"}, {"method": "PBE0", "program": "our DFT code", "values": {"volume": 10.96, "a": 4.639, "c": 3.056}, "minus_measured": {"volume": 0.08, "a": 0.014, "c": 0.004}, "volume_above_measured_percent": 0.7, "vCPU_hours": 0.16, "longest_run": "Our DFT code, PBE0 single point with band energies (6 atoms, 108 k-points, bands at 2 k-points): 18 s on 16 vCPUs (Intel Xeon)"}, {"method": "r²SCAN0", "program": "our DFT code", "values": {"volume": 10.63, "a": 4.59, "c": 3.026}, "minus_measured": {"volume": -0.25, "a": -0.035, "c": -0.026}, "volume_above_measured_percent": -2.3, "vCPU_hours": 0.16, "longest_run": "Our DFT code, r²SCAN0 single point with band energies (6 atoms, 108 k-points, bands at 2 k-points): 16 s on 16 vCPUs (Intel Xeon)"}, {"method": "r²SCANh", "program": "our DFT code", "values": {"volume": 10.76, "a": 4.609, "c": 3.038}, "minus_measured": {"volume": -0.12, "a": -0.016, "c": -0.014}, "volume_above_measured_percent": -1.1, "vCPU_hours": 0.28, "longest_run": "Our DFT code, r²SCANh single point with band energies (6 atoms, 108 k-points, bands at 2 k-points): 36 s on 16 vCPUs (Intel Xeon)"}], "quantum Monte Carlo and coupled clusters": [{"method": "AFQMC", "program": "Our DFT code; VASP 6.6.1", "structure_from": "r²SCAN", "calculation": "AFQMC on the volume", "qualified_as": {"volume": "in a supercell of 12 atoms, carried to the infinite crystal by the RPA"}, "uncertainty_of_the_calculation": {"volume": 0.12}, "notes": ["Our DFT code calculated the energy by auxiliary-field quantum Monte Carlo (AFQMC) at 9.81, 10.85 and 11.99 Å³ per atom, in a supercell of 12 atoms at one k-point, with a basis made from PBEsol's orbitals. VASP carried it to the infinite crystal by the random-phase approximation (RPA) on Hartree–Fock orbitals. The cell's shape changes as it does under a slight pressure in r²SCAN. At each volume, r²SCAN relaxed the atoms."], "values": {"volume": 10.9}, "minus_measured": {"volume": 0.02}}]}}